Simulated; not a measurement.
{"formula": "Co2MnGe", "space_group": "Fm-3m", "property": "formation and cohesive energy", "units": {"formation energy": "eV per atom", "cohesive energy": "eV per atom"}, "notes": ["A measured enthalpy of formation is usually for about 298 K, and from the elements in their standard states. It includes zero-point motion and the heat that the compound and its elements take up from 0 K, which a calculated formation energy leaves out.", "The starting structure is a calculated one from the Materials Project, with 4 atoms in the primitive cell.", "Each ground state has the lowest of a few collinear magnetic orders, which needn't be the real crystal's.", "A method without structure_from relaxed the crystal itself. Its time sums all of its runs on this crystal, with any search of magnetic orders. A method with structure_from starts from that ground state, whose runs its time leaves out, and so does one with relaxed_again_from, which then relaxes the crystal by its own method. Runs on elements and free atoms, which many crystals share, are mostly left out too. Machines differ, so like runs' times can differ severalfold. K-points are counted before symmetry."], "measured": [{"quantity": "enthalpy of formation", "value": -0.328, "conditions": "give or take 0.031, at 298 K, by direct synthesis calorimetry, taken here to be of the form with space group Fm-3m", "source": "Yin et al., 2013"}, {"quantity": "cohesive energy", "value": 4.24, "conditions": "as an enthalpy, which we made from the first enthalpy of formation above and the elements' measured enthalpies of atomisation at 298 K", "source": "for the elements, McBride et al., NASA Glenn Coefficients for Calculating Thermodynamic Properties of Individual Species, 2002; Cox et al., CODATA Key Values for Thermodynamics, 1989", "remark": "Vibrations, and the free atoms' spin–orbit coupling, usually put such a value below the cohesive energy that is calculated without them, most of all with light or with heavy elements."}], "calculated": {"learned potentials": [{"method": "MACE-MPA-0 (a learned potential that was trained on PBE), at its own relaxed structure and not DFT's", "program": "UPET 0.3.1; MACE 0.3.16; ASE 3.30", "values": {"formation energy": -0.238}, "minus_measured": {"formation energy": 0.09}, "vCPU_hours": 0.43, "longest_run": "The learned potentials MACE-MPA-0, PET-MAD, PET-OMat and PET-OMATPES, relaxation in each (20 atoms): 39 s on 4 vCPUs (AMD EPYC)", "time_is_shared_with": ["PET-OMATPES", "PET-OMat"]}, {"method": "PET-OMat (a learned potential that was trained on PBE), at its own relaxed structure and not DFT's", "program": "UPET 0.3.1; MACE 0.3.16; ASE 3.30", "values": {"formation energy": -0.249}, "minus_measured": {"formation energy": 0.079}, "vCPU_hours": 0.43, "longest_run": "The learned potentials MACE-MPA-0, PET-MAD, PET-OMat and PET-OMATPES, relaxation in each (20 atoms): 39 s on 4 vCPUs (AMD EPYC)", "time_is_shared_with": ["PET-OMATPES", "MACE-MPA-0"]}, {"method": "PET-OMATPES (a learned potential that was trained on r²SCAN), at its own relaxed structure and not DFT's", "program": "UPET 0.3.1; MACE 0.3.16; ASE 3.30", "values": {"formation energy": -0.336}, "minus_measured": {"formation energy": -0.008}, "vCPU_hours": 0.43, "longest_run": "The learned potentials MACE-MPA-0, PET-MAD, PET-OMat and PET-OMATPES, relaxation in each (20 atoms): 39 s on 4 vCPUs (AMD EPYC)", "time_is_shared_with": ["PET-OMat", "MACE-MPA-0"], "notes_on_the_results": {"notes": ["In our tests against r²SCAN, PET-OMATPES's formation energies were typically 0.05 eV too low for each Mn (with a scatter of 0.07) and 0.1 eV too low for each Co (with a scatter of 0.1)."]}}], "the local density approximation": [{"method": "LDA", "program": "our DFT code", "notes": ["Its PAW files were made for PBE, and in tests two programs' LDA formation energies typically differed by 0.01 eV per atom, and by 0.02 in oxides."], "values": {"formation energy": -0.2}, "minus_measured": {"formation energy": 0.128}, "magnetic_order": "ferromagnetic", "vCPU_hours": 0.45, "longest_run": "Our DFT code, LDA relaxation (8 atoms, 490 k-points, spin-polarised, 9 steps): 89 s on 4 vCPUs (Intel Xeon)"}], "GGAs": [{"method": "AM05", "program": "VASP 6.6.1", "values": {"formation energy": -0.266}, "minus_measured": {"formation energy": 0.062}, "magnetic_order": "ferromagnetic", "notes_on_the_results": {"notes": ["Its formation energy is from ferromagnetic hcp Co (space group P6_3/mmc), fcc Mn (space group Fm-3m, not its usual form) and Ge (space group Fd-3m)."]}}, {"method": "BLYP", "program": "our DFT code", "values": {"formation energy": -0.1}, "minus_measured": {"formation energy": 0.228}, "magnetic_order": "ferromagnetic", "vCPU_hours": 0.57, "longest_run": "Our DFT code, BLYP relaxation (8 atoms, 392 k-points, spin-polarised, 12 steps): 2.4 min on 4 vCPUs (Intel Xeon)"}, {"method": "PBE", "program": "VASP 6.6.1", "values": {"formation energy": -0.23}, "minus_measured": {"formation energy": 0.098}, "magnetic_order": "ferromagnetic"}, {"method": "PBE", "program": "our DFT code", "values": {"formation energy": -0.232}, "minus_measured": {"formation energy": 0.096}, "magnetic_order": "ferromagnetic", "vCPU_hours": 0.87, "longest_run": "Our DFT code, PBE relaxation (8 atoms, 392 k-points, spin-polarised, 11 steps): 2.0 min on 4 vCPUs (Intel Xeon)"}, {"method": "PBEsol", "program": "our DFT code", "values": {"formation energy": -0.246}, "minus_measured": {"formation energy": 0.082}, "magnetic_order": "ferromagnetic", "vCPU_hours": 0.6, "longest_run": "Our DFT code, PBEsol relaxation (8 atoms, 400 k-points, spin-polarised, 10 steps): 97 s on 4 vCPUs (Intel Xeon)"}, {"method": "PBEsol", "program": "VASP 6.6.1", "values": {"formation energy": -0.244}, "minus_measured": {"formation energy": 0.084}, "magnetic_order": "ferromagnetic"}, {"method": "revPBE", "program": "our DFT code", "values": {"formation energy": -0.235}, "minus_measured": {"formation energy": 0.093}, "magnetic_order": "ferromagnetic", "vCPU_hours": 0.86, "longest_run": "Our DFT code, revPBE relaxation (8 atoms, 392 k-points, spin-polarised, 18 steps): 5.3 min on 4 vCPUs (Intel Xeon)"}, {"method": "RPBE", "program": "our DFT code", "values": {"formation energy": -0.235}, "minus_measured": {"formation energy": 0.093}, "magnetic_order": "ferromagnetic", "vCPU_hours": 0.58, "longest_run": "Our DFT code, RPBE relaxation (8 atoms, 392 k-points, spin-polarised, 9 steps): 1.8 min on 4 vCPUs (Intel Xeon)"}], "GGAs with dispersion forces": [{"method": "BEEF-vdW", "program": "VASP 6.6.1", "values": {"formation energy": -0.245}, "minus_measured": {"formation energy": 0.083}, "magnetic_order": "ferromagnetic"}, {"method": "optB86b-vdW", "program": "VASP 6.6.1", "values": {"formation energy": -0.246}, "minus_measured": {"formation energy": 0.082}, "magnetic_order": "ferromagnetic"}, {"method": "optB88-vdW", "program": "VASP 6.6.1", "values": {"formation energy": -0.21}, "minus_measured": {"formation energy": 0.118}, "magnetic_order": "ferromagnetic"}, {"method": "PBE+D3", "program": "our DFT code", "values": {"formation energy": -0.294}, "minus_measured": {"formation energy": 0.034}, "magnetic_order": "ferromagnetic", "vCPU_hours": 0.6, "longest_run": "Our DFT code, PBE+D3 relaxation (8 atoms, 392 k-points, spin-polarised, 4 steps): 54 s on 4 vCPUs (Intel Xeon)"}, {"method": "rev-vdW-DF2", "program": "VASP 6.6.1", "values": {"formation energy": -0.232}, "minus_measured": {"formation energy": 0.096}, "magnetic_order": "ferromagnetic"}, {"method": "revPBE+D3", "program": "our DFT code", "values": {"formation energy": -0.336}, "minus_measured": {"formation energy": -0.008}, "magnetic_order": "ferromagnetic", "vCPU_hours": 0.65, "longest_run": "Our DFT code, revPBE+D3 relaxation (8 atoms, 392 k-points, spin-polarised, 10 steps): 99 s on 4 vCPUs (Intel Xeon)"}, {"method": "rVV10", "program": "VASP 6.6.1", "values": {"formation energy": -0.186}, "minus_measured": {"formation energy": 0.142}, "magnetic_order": "ferromagnetic"}, {"method": "vdW-DF-cx", "program": "VASP 6.6.1", "values": {"formation energy": -0.264}, "minus_measured": {"formation energy": 0.064}, "magnetic_order": "ferromagnetic", "notes_on_the_results": {"notes": ["Its formation energy is from ferromagnetic hcp Co (space group P6_3/mmc), antiferromagnetic fcc Mn (space group Fm-3m, not its usual form) and Ge (space group Fd-3m)."]}}, {"method": "vdW-DF2", "program": "VASP 6.6.1", "values": {"formation energy": -0.077}, "minus_measured": {"formation energy": 0.251}, "magnetic_order": "ferromagnetic"}, {"method": "vdW-DF3-opt2", "program": "VASP 6.6.1", "values": {"formation energy": -0.233}, "minus_measured": {"formation energy": 0.095}, "magnetic_order": "ferromagnetic", "notes_on_the_results": {"notes": ["Its formation energy is from ferromagnetic hcp Co (space group P6_3/mmc), antiferromagnetic fcc Mn (space group Fm-3m, not its usual form) and Ge (space group Fd-3m)."]}}, {"method": "BEEF-vdW, with its ensemble's spread", "program": "VASP 6.6.1", "relaxed_again_from": "r²SCAN", "magnetic_order_of_its_ground_state": "ferromagnetic", "uncertainty_of_the_calculation": {"formation energy": 0.11}, "values": {"formation energy": -0.245}, "minus_measured": {"formation energy": 0.083}}], "meta-GGAs": [{"method": "LAK", "program": "VASP 6.6.1", "values": {"formation energy": -0.129}, "minus_measured": {"formation energy": 0.199}, "magnetic_order": "ferromagnetic", "notes_on_the_results": {"notes": ["Its formation energy is from ferromagnetic fcc Co (space group Fm-3m; LAK puts this form 66 meV per atom lower than hcp Co), antiferromagnetic δ-Mn (space group Im-3m, not its usual form) and Ge (space group Fd-3m)."]}}, {"method": "MS2", "program": "VASP 6.6.1", "notes": ["In our tests on magnetic metals, MS2's runs in VASP on one structure settled in states up to 0.17 eV per atom apart."], "values": {"formation energy": -0.359}, "minus_measured": {"formation energy": -0.031}, "magnetic_order": "ferromagnetic", "notes_on_the_results": {"notes": ["Its formation energy is from ferromagnetic fcc Co (space group Fm-3m, not its usual form), antiferromagnetic distorted δ-Mn (space group I4/mmm, not its usual form) and Ge (space group Fd-3m)."]}}, {"method": "OFR2", "program": "VASP 6.6.1", "notes": ["In our tests this functional took one or more elements, which it isn't run on, to energies that seem too low by over 0.1 eV per atom. A compound could do the same."], "values": {"formation energy": -0.29}, "minus_measured": {"formation energy": 0.038}, "magnetic_order": "ferromagnetic"}, {"method": "revTPSS", "program": "VASP 6.6.1", "notes": ["In our tests this functional took one or more elements, which it isn't run on, to energies that seem too low by over 0.1 eV per atom. A compound could do the same."], "values": {"formation energy": -0.354}, "minus_measured": {"formation energy": -0.026}, "magnetic_order": "ferromagnetic"}, {"method": "r²SCAN", "program": "our DFT code", "values": {"formation energy": -0.272, "cohesive energy": 4.41}, "minus_measured": {"formation energy": 0.056, "cohesive energy": 0.17}, "magnetic_order": "ferromagnetic", "vCPU_hours": 0.81, "H100_GPU_hours": 0.00082, "longest_run": "Our DFT code, r²SCAN single point (8 atoms, 432 k-points, spin-polarised, light settings): 5.5 min on 4 vCPUs (Intel Xeon)", "notes_on_the_results": {"notes": ["Its formation energy is from ferromagnetic fcc Co (space group Fm-3m, lower in r²SCAN than its usual form), antiferromagnetic δ-Mn (space group Im-3m, lower in r²SCAN than its usual form) and Ge (space group Fd-3m)."]}}, {"method": "r²SCAN", "program": "VASP 6.6.1", "values": {"formation energy": -0.273, "cohesive energy": 4.4}, "minus_measured": {"formation energy": 0.055, "cohesive energy": 0.16}, "magnetic_order": "ferromagnetic", "notes_on_the_results": {"notes": ["Its formation energy is from ferromagnetic fcc Co (space group Fm-3m, lower in r²SCAN than its usual form), antiferromagnetic δ-Mn (space group Im-3m, lower in r²SCAN than its usual form) and Ge (space group Fd-3m)."]}}, {"method": "r²SCAN+D3", "program": "our DFT code", "values": {"formation energy": -0.308}, "minus_measured": {"formation energy": 0.02}, "magnetic_order": "ferromagnetic", "vCPU_hours": 0.53, "longest_run": "Our DFT code, r²SCAN+D3 single point (8 atoms, 512 k-points, spin-polarised, light settings): 88 s on 4 vCPUs (AMD EPYC)", "notes_on_the_results": {"notes": ["Its formation energy is from ferromagnetic fcc Co (space group Fm-3m; r²SCAN+D3 puts this form 24 meV per atom lower than hcp Co), antiferromagnetic δ-Mn (space group Im-3m, not its usual form) and Ge (space group Fd-3m)."]}}, {"method": "r²SCAN+D4", "program": "our DFT code", "values": {"formation energy": -0.297}, "minus_measured": {"formation energy": 0.031}, "magnetic_order": "ferromagnetic", "vCPU_hours": 0.56, "longest_run": "Our DFT code, r²SCAN+D4 single point (8 atoms, 432 k-points, spin-polarised, light settings): 94 s on 4 vCPUs (AMD EPYC)", "notes_on_the_results": {"notes": ["Its formation energy is from ferromagnetic fcc Co (space group Fm-3m; r²SCAN+D4 puts this form 26 meV per atom lower than hcp Co), antiferromagnetic δ-Mn (space group Im-3m, not its usual form) and Ge (space group Fd-3m)."]}}, {"method": "r²SCAN+rVV10", "program": "our DFT code", "values": {"formation energy": -0.299, "cohesive energy": 4.67}, "minus_measured": {"formation energy": 0.029, "cohesive energy": 0.43}, "magnetic_order": "ferromagnetic", "vCPU_hours": 0.44, "longest_run": "Our DFT code, r²SCAN+rVV10 single point (8 atoms, 432 k-points, spin-polarised, light settings): 56 s on 4 vCPUs (AMD EPYC)", "notes_on_the_results": {"notes": ["Its formation energy is from ferromagnetic fcc Co (space group Fm-3m, lower in r²SCAN+rVV10 than its usual form), antiferromagnetic δ-Mn (space group Im-3m, lower in r²SCAN+rVV10 than its usual form) and Ge (space group Fd-3m)."]}}], "hybrid functionals": [{"method": "B3LYP", "program": "our DFT code", "values": {"formation energy": -0.1}, "minus_measured": {"formation energy": 0.228}, "magnetic_order": "ferromagnetic, undecided", "vCPU_hours": 14, "longest_run": "Our DFT code, B3LYP relaxation (8 atoms, 256 k-points, spin-polarised, 7 steps): 25 min on 16 vCPUs (Intel Xeon)", "notes_on_the_results": {"notes": ["Its formation energy is from ferromagnetic fcc Co (space group Fm-3m; B3LYP puts this form 191 meV per atom lower than hcp Co), antiferromagnetic δ-Mn (space group Im-3m, not its usual form) and Ge (space group Fd-3m)."]}}, {"method": "HSE06", "program": "our DFT code", "values": {"formation energy": -0.186}, "minus_measured": {"formation energy": 0.142}, "magnetic_order": "antiferromagnetic", "vCPU_hours": 7.3, "longest_run": "Our DFT code, HSE06 relaxation (8 atoms, 256 k-points, spin-polarised, 8 steps): 10 min on 16 vCPUs (AMD EPYC)", "notes_on_the_results": {"notes": ["Its formation energy is from ferromagnetic fcc Co (space group Fm-3m; HSE06 puts this form 146 meV per atom lower than hcp Co), antiferromagnetic δ-Mn (space group Im-3m, not its usual form) and Ge (space group Fd-3m)."]}}, {"method": "HSEsol", "program": "our DFT code", "values": {"formation energy": -0.236}, "minus_measured": {"formation energy": 0.092}, "magnetic_order": "ferromagnetic, undecided", "vCPU_hours": 5.8, "longest_run": "Our DFT code, HSEsol relaxation (8 atoms, 256 k-points, spin-polarised, 4 steps): 6.3 min on 16 vCPUs (AMD EPYC)", "notes_on_the_results": {"notes": ["Its formation energy is from ferromagnetic fcc Co (space group Fm-3m; HSEsol puts this form 172 meV per atom lower than hcp Co), antiferromagnetic δ-Mn (space group Im-3m, not its usual form) and Ge (space group Fd-3m)."]}}, {"method": "PBE0", "program": "our DFT code", "values": {"formation energy": -0.196}, "minus_measured": {"formation energy": 0.132}, "magnetic_order": "antiferromagnetic", "vCPU_hours": 7.9, "longest_run": "Our DFT code, PBE0 relaxation (8 atoms, 256 k-points, spin-polarised, 6 steps): 12 min on 16 vCPUs (AMD EPYC)", "notes_on_the_results": {"notes": ["Its formation energy is from ferromagnetic fcc Co (space group Fm-3m; PBE0 puts this form 130 meV per atom lower than hcp Co), antiferromagnetic δ-Mn (space group Im-3m, not its usual form) and Ge (space group Fd-3m)."]}}, {"method": "r²SCAN0", "program": "our DFT code", "values": {"formation energy": -0.187}, "minus_measured": {"formation energy": 0.141}, "magnetic_order": "antiferromagnetic", "vCPU_hours": 13, "longest_run": "Our DFT code, r²SCAN0 relaxation (8 atoms, 256 k-points, spin-polarised, 7 steps): 17 min on 16 vCPUs (AMD EPYC)", "notes_on_the_results": {"notes": ["Its formation energy is from hcp Co (space group P6_3/mmc, antiferromagnetic in the lowest state that our search found in r²SCAN0, unlike the real metal), antiferromagnetic δ-Mn (space group Im-3m, not its usual form) and Ge (space group Fd-3m)."]}}, {"method": "r²SCANh", "program": "our DFT code", "values": {"formation energy": -0.199}, "minus_measured": {"formation energy": 0.129}, "magnetic_order": "ferromagnetic", "vCPU_hours": 5.7, "longest_run": "Our DFT code, r²SCANh relaxation (8 atoms, 256 k-points, spin-polarised, 5 steps): 9.3 min on 16 vCPUs (Intel Xeon)", "notes_on_the_results": {"notes": ["Its formation energy is from ferromagnetic fcc Co (space group Fm-3m; r²SCANh puts this form 136 meV per atom lower than hcp Co), antiferromagnetic δ-Mn (space group Im-3m, not its usual form) and Ge (space group Fd-3m)."]}}], "the RPA": [{"method": "RPA", "program": "VASP 6.6.1", "structure_from": "r²SCAN", "magnetic_order_of_its_ground_state": "ferromagnetic", "qualified_as": {"formation energy": "from ferromagnetic hcp Co and α-Mn"}, "uncertainty_of_the_calculation": {"formation energy": 0.06, "cohesive energy": 0.31}, "notes": ["In our two tests on magnetic alloys the RPA was no surer than r²SCAN: both came within 0.02 eV per atom of CoPt's measured formation enthalpy, and bound FePt about 0.1 too strongly.", "The RPA's orbitals, r²SCAN's and not PBEsol's, were chosen here partly because they matched measured energies and volumes slightly better, in tests that may have included this crystal."], "values": {"formation energy": -0.22, "cohesive energy": 3.91}, "minus_measured": {"formation energy": 0.11, "cohesive energy": -0.33}}]}, "without_a_value": [{"methods": ["SCAN in VASP"], "why": "Our set-up doesn't run it."}, {"methods": ["r²SCAN in ABINIT"], "why": "It gave no result. The electrons settled in another state when the bands were calculated."}, {"methods": ["PBE+U in our DFT code"], "why": "Our set-up doesn't run it: PBE+U's Hubbard U and elements' energies were fitted to oxides, and don't hold in an alloy."}, {"methods": ["r²SCAN-L in VASP"], "why": "Our set-up doesn't run it."}, {"methods": ["AFQMC on cohesion, on r²SCAN in our DFT code"], "why": "Our set-up doesn't run it: As it's set up here, AFQMC walks closed shells at one k-point, so it takes only an insulator without moments, and this crystal isn't one."}, {"methods": ["diffusion Monte Carlo on cohesion, on r²SCAN in our DFT code"], "why": "Our set-up doesn't run it: As it's set up here, diffusion Monte Carlo takes only an insulator without moments, and this crystal isn't one."}], "notes_on_the_results": {"notes_on_several_methods": [{"methods": ["BLYP", "PBE", "PBEsol", "revPBE", "RPBE", "BEEF-vdW"], "note": "Its formation energy is from ferromagnetic hcp Co (space group P6_3/mmc), α-Mn (space group I-43m, taken as ferrimagnetic, unlike the real metal) and Ge (space group Fd-3m)."}, {"methods": ["optB86b-vdW", "optB88-vdW", "PBE+D3", "rev-vdW-DF2", "revPBE+D3", "rVV10", "vdW-DF2", "OFR2", "revTPSS"], "note": "Its formation energy is from ferromagnetic hcp Co (space group P6_3/mmc), antiferromagnetic γ-Mn (space group I4/mmm, not its usual form) and Ge (space group Fd-3m)."}]}}